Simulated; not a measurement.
{"formula": "Er2S3", "space_group": "P2_1/m", "property": "cell", "units": {"volume": "Å³ per atom", "a": "Å", "b": "Å", "c": "Å", "β": "degrees"}, "notes": ["The measured volume is a single paper's, mostly at room temperature, and other papers' can differ from it by 1 or 2%.", "A calculated cell leaves out zero-point and thermal expansion, unless its method names them.", "The starting structure is a measured one from the Crystallography Open Database, with 30 atoms in the primitive cell.", "Our PAW files hold the 4f electrons of Er in the core, as those of a trivalent ion, so its 4f moments and levels are left out unless a method treats that shell by name.", "The measured cell has been carried to the calculated one's setting, which needn't be its paper's.", "A method without structure_from relaxed the crystal itself. Its time sums all of its runs on this crystal, with any search of magnetic orders. A method with structure_from starts from that ground state, whose runs its time leaves out, and so does one with relaxed_again_from, which then relaxes the crystal by its own method. Runs on elements and free atoms, which many crystals share, are mostly left out too. Machines differ, so like runs' times can differ severalfold. K-points are counted before symmetry."], "measured": [{"quantity": "volume", "value": 22.95, "conditions": "at an unlisted temperature", "source": "Journal of Alloys and Compounds 323, 91, 2001; COD 1526828"}, {"quantity": "a", "value": 10.072, "conditions": "at an unlisted temperature", "source": "Journal of Alloys and Compounds 323, 91, 2001; COD 1526828"}, {"quantity": "b", "value": 3.976, "conditions": "at an unlisted temperature", "source": "Journal of Alloys and Compounds 323, 91, 2001; COD 1526828"}, {"quantity": "c", "value": 17.389, "conditions": "at an unlisted temperature", "source": "Journal of Alloys and Compounds 323, 91, 2001; COD 1526828"}, {"quantity": "β", "value": 98.66, "conditions": "at an unlisted temperature", "source": "Journal of Alloys and Compounds 323, 91, 2001; COD 1526828"}], "calculated": {"the local density approximation": [{"method": "LDA", "program": "our DFT code", "values": {"volume": 21.67, "a": 9.896, "b": 3.888, "c": 17.095, "β": 98.71}, "minus_measured": {"volume": -1.28, "a": -0.176, "b": -0.088, "c": -0.294, "β": 0.05}, "volume_above_measured_percent": -5.6, "vCPU_hours": 0.39, "longest_run": "Our DFT code, LDA single point (30 atoms, 16 k-points, spin-polarised): 40 s on 4 vCPUs (AMD EPYC)"}], "GGAs": [{"method": "AM05", "program": "VASP 6.6.1", "values": {"volume": 22.48, "a": 10.005, "b": 3.94, "c": 17.305, "β": 98.66}, "minus_measured": {"volume": -0.47, "a": -0.067, "b": -0.036, "c": -0.084, "β": 0.0}, "volume_above_measured_percent": -2.1}, {"method": "BLYP", "program": "our DFT code", "values": {"volume": 24.54, "a": 10.229, "b": 4.062, "c": 17.922, "β": 98.59}, "minus_measured": {"volume": 1.59, "a": 0.157, "b": 0.086, "c": 0.533, "β": -0.07}, "volume_above_measured_percent": 7.0, "vCPU_hours": 0.69, "longest_run": "Our DFT code, BLYP relaxation (30 atoms, 16 k-points, 9 steps): 87 s on 16 vCPUs (AMD EPYC)"}, {"method": "PBE", "program": "VASP 6.6.1", "values": {"volume": 23.36, "a": 10.113, "b": 3.993, "c": 17.552, "β": 98.61}, "minus_measured": {"volume": 0.41, "a": 0.041, "b": 0.017, "c": 0.163, "β": -0.05}, "volume_above_measured_percent": 1.8}, {"method": "PBE", "program": "our DFT code", "values": {"volume": 23.35, "a": 10.112, "b": 3.993, "c": 17.551, "β": 98.62}, "minus_measured": {"volume": 0.4, "a": 0.04, "b": 0.017, "c": 0.162, "β": -0.04}, "volume_above_measured_percent": 1.8, "vCPU_hours": 0.35, "longest_run": "Our DFT code, PBE single point (30 atoms, 16 k-points, spin-polarised): 44 s on 4 vCPUs (AMD EPYC)"}, {"method": "PBEsol", "program": "our DFT code", "values": {"volume": 22.33, "a": 9.989, "b": 3.93, "c": 17.263, "β": 98.68}, "minus_measured": {"volume": -0.62, "a": -0.083, "b": -0.046, "c": -0.126, "β": 0.02}, "volume_above_measured_percent": -2.7, "vCPU_hours": 0.43, "longest_run": "Our DFT code, PBEsol single point (30 atoms, 16 k-points, spin-polarised): 47 s on 4 vCPUs (AMD EPYC)"}, {"method": "PBEsol", "program": "VASP 6.6.1", "values": {"volume": 22.33, "a": 9.991, "b": 3.93, "c": 17.264, "β": 98.67}, "minus_measured": {"volume": -0.62, "a": -0.081, "b": -0.046, "c": -0.125, "β": 0.01}, "volume_above_measured_percent": -2.7}, {"method": "revPBE", "program": "our DFT code", "values": {"volume": 23.93, "a": 10.181, "b": 4.028, "c": 17.705, "β": 98.6}, "minus_measured": {"volume": 0.98, "a": 0.109, "b": 0.052, "c": 0.316, "β": -0.06}, "volume_above_measured_percent": 4.3, "vCPU_hours": 0.62, "longest_run": "Our DFT code, revPBE relaxation (30 atoms, 16 k-points, 8 steps): 62 s on 16 vCPUs (Intel Xeon)"}, {"method": "RPBE", "program": "our DFT code", "values": {"volume": 24.13, "a": 10.204, "b": 4.04, "c": 17.763, "β": 98.59}, "minus_measured": {"volume": 1.18, "a": 0.132, "b": 0.064, "c": 0.374, "β": -0.07}, "volume_above_measured_percent": 5.2, "vCPU_hours": 0.45, "longest_run": "Our DFT code, RPBE single point (30 atoms, 16 k-points, spin-polarised): 45 s on 4 vCPUs (AMD EPYC)"}], "GGAs with dispersion forces": [{"method": "BEEF-vdW", "program": "VASP 6.6.1", "values": {"volume": 23.55, "a": 10.136, "b": 3.998, "c": 17.634, "β": 98.62}, "minus_measured": {"volume": 0.6, "a": 0.064, "b": 0.022, "c": 0.245, "β": -0.04}, "volume_above_measured_percent": 2.6}, {"method": "optB86b-vdW", "program": "VASP 6.6.1", "values": {"volume": 22.78, "a": 10.056, "b": 3.95, "c": 17.408, "β": 98.67}, "minus_measured": {"volume": -0.17, "a": -0.016, "b": -0.026, "c": 0.019, "β": 0.01}, "volume_above_measured_percent": -0.7}, {"method": "optB88-vdW", "program": "VASP 6.6.1", "values": {"volume": 23.12, "a": 10.09, "b": 3.97, "c": 17.513, "β": 98.65}, "minus_measured": {"volume": 0.17, "a": 0.018, "b": -0.006, "c": 0.124, "β": -0.01}, "volume_above_measured_percent": 0.7}, {"method": "PBE+D3", "program": "our DFT code", "values": {"volume": 22.55, "a": 10.023, "b": 3.939, "c": 17.337, "β": 98.67}, "minus_measured": {"volume": -0.4, "a": -0.049, "b": -0.037, "c": -0.052, "β": 0.01}, "volume_above_measured_percent": -1.7, "vCPU_hours": 0.49, "longest_run": "Our DFT code, PBE+D3 relaxation (30 atoms, 16 k-points, 7 steps): 54 s on 16 vCPUs (Intel Xeon)"}, {"method": "rev-vdW-DF2", "program": "VASP 6.6.1", "values": {"volume": 22.82, "a": 10.057, "b": 3.952, "c": 17.422, "β": 98.67}, "minus_measured": {"volume": -0.13, "a": -0.015, "b": -0.024, "c": 0.033, "β": 0.01}, "volume_above_measured_percent": -0.6}, {"method": "revPBE+D3", "program": "our DFT code", "values": {"volume": 22.34, "a": 10.008, "b": 3.919, "c": 17.286, "β": 98.7}, "minus_measured": {"volume": -0.61, "a": -0.064, "b": -0.057, "c": -0.103, "β": 0.04}, "volume_above_measured_percent": -2.6, "vCPU_hours": 0.5, "longest_run": "Our DFT code, revPBE+D3 relaxation (30 atoms, 16 k-points, 7 steps): 57 s on 16 vCPUs (Intel Xeon)"}, {"method": "rVV10", "program": "VASP 6.6.1", "values": {"volume": 23.59, "a": 10.142, "b": 4.001, "c": 17.643, "β": 98.62}, "minus_measured": {"volume": 0.64, "a": 0.07, "b": 0.025, "c": 0.254, "β": -0.04}, "volume_above_measured_percent": 2.8}, {"method": "vdW-DF-cx", "program": "VASP 6.6.1", "values": {"volume": 22.51, "a": 10.027, "b": 3.933, "c": 17.322, "β": 98.69}, "minus_measured": {"volume": -0.44, "a": -0.045, "b": -0.043, "c": -0.067, "β": 0.03}, "volume_above_measured_percent": -1.9}, {"method": "vdW-DF2", "program": "VASP 6.6.1", "values": {"volume": 24.81, "a": 10.272, "b": 4.069, "c": 18.011, "β": 98.61}, "minus_measured": {"volume": 1.86, "a": 0.2, "b": 0.093, "c": 0.622, "β": -0.05}, "volume_above_measured_percent": 8.1}, {"method": "vdW-DF3-opt2", "program": "VASP 6.6.1", "values": {"volume": 22.69, "a": 10.041, "b": 3.944, "c": 17.386, "β": 98.68}, "minus_measured": {"volume": -0.26, "a": -0.031, "b": -0.032, "c": -0.003, "β": 0.02}, "volume_above_measured_percent": -1.1}], "meta-GGAs": [{"method": "LAK", "program": "VASP 6.6.1", "values": {"volume": 23.76, "a": 10.128, "b": 4.016, "c": 17.723, "β": 98.59}, "minus_measured": {"volume": 0.81, "a": 0.056, "b": 0.04, "c": 0.334, "β": -0.07}, "volume_above_measured_percent": 3.5}, {"method": "MS2", "program": "VASP 6.6.1", "values": {"volume": 22.79, "a": 10.041, "b": 3.952, "c": 17.429, "β": 98.65}, "minus_measured": {"volume": -0.16, "a": -0.031, "b": -0.024, "c": 0.04, "β": -0.01}, "volume_above_measured_percent": -0.7}, {"method": "OFR2", "program": "VASP 6.6.1", "values": {"volume": 22.5, "a": 10.006, "b": 3.937, "c": 17.33, "β": 98.65}, "minus_measured": {"volume": -0.45, "a": -0.066, "b": -0.039, "c": -0.059, "β": -0.01}, "volume_above_measured_percent": -2.0}, {"method": "revTPSS", "program": "VASP 6.6.1", "values": {"volume": 23.0, "a": 10.097, "b": 3.963, "c": 17.446, "β": 98.71}, "minus_measured": {"volume": 0.05, "a": 0.025, "b": -0.013, "c": 0.057, "β": 0.05}, "volume_above_measured_percent": 0.2}, {"method": "r²SCAN", "program": "our DFT code", "values": {"volume": 23.08, "a": 10.077, "b": 3.975, "c": 17.489, "β": 98.64}, "minus_measured": {"volume": 0.13, "a": 0.005, "b": -0.001, "c": 0.1, "β": -0.02}, "volume_above_measured_percent": 0.6, "vCPU_hours": 0.55, "longest_run": "Our DFT code, r²SCAN single point with band energies (30 atoms, 16 k-points, bands at 52 k-points): 47 s on 16 vCPUs (Intel Xeon)"}, {"method": "r²SCAN", "program": "VASP 6.6.1", "values": {"volume": 23.06, "a": 10.069, "b": 3.972, "c": 17.498, "β": 98.62}, "minus_measured": {"volume": 0.11, "a": -0.003, "b": -0.004, "c": 0.109, "β": -0.04}, "volume_above_measured_percent": 0.5}, {"method": "r²SCAN+D3", "program": "our DFT code", "values": {"volume": 22.74, "a": 10.037, "b": 3.953, "c": 17.39, "β": 98.65}, "minus_measured": {"volume": -0.21, "a": -0.035, "b": -0.023, "c": 0.001, "β": -0.01}, "volume_above_measured_percent": -0.9, "vCPU_hours": 0.34, "longest_run": "Our DFT code, r²SCAN+D3 relaxation (30 atoms, 16 k-points, 5 steps): 21 s on 16 vCPUs (Intel Xeon)"}, {"method": "r²SCAN+D4", "program": "our DFT code", "values": {"volume": 22.87, "a": 10.051, "b": 3.962, "c": 17.427, "β": 98.64}, "minus_measured": {"volume": -0.08, "a": -0.021, "b": -0.014, "c": 0.038, "β": -0.02}, "volume_above_measured_percent": -0.3, "vCPU_hours": 0.34, "longest_run": "Our DFT code, r²SCAN+D4 single point (30 atoms, 16 k-points, spin-polarised): 25 s on 16 vCPUs (AMD EPYC)"}, {"method": "r²SCAN+rVV10", "program": "our DFT code", "values": {"volume": 22.78, "a": 10.045, "b": 3.954, "c": 17.404, "β": 98.66}, "minus_measured": {"volume": -0.17, "a": -0.027, "b": -0.022, "c": 0.015, "β": 0.0}, "volume_above_measured_percent": -0.7, "vCPU_hours": 0.41, "longest_run": "Our DFT code, r²SCAN+rVV10 single point (30 atoms, 16 k-points, spin-polarised): 27 s on 16 vCPUs (AMD EPYC)"}, {"method": "SCAN", "program": "VASP 6.6.1", "values": {"volume": 22.81, "a": 10.022, "b": 3.959, "c": 17.441, "β": 98.56}, "minus_measured": {"volume": -0.14, "a": -0.05, "b": -0.017, "c": 0.052, "β": -0.1}, "volume_above_measured_percent": -0.6}], "hybrid functionals": [{"method": "B3LYP", "program": "our DFT code", "values": {"volume": 24.07, "a": 10.175, "b": 4.039, "c": 17.77, "β": 98.59}, "minus_measured": {"volume": 1.12, "a": 0.103, "b": 0.063, "c": 0.381, "β": -0.07}, "volume_above_measured_percent": 4.9, "vCPU_hours": 6.6, "longest_run": "Our DFT code, B3LYP relaxation (30 atoms, 10 k-points, 6 steps): 8.1 min on 32 vCPUs (AMD EPYC)"}, {"method": "HSE06", "program": "our DFT code", "values": {"volume": 23.09, "a": 10.077, "b": 3.981, "c": 17.466, "β": 98.64}, "minus_measured": {"volume": 0.14, "a": 0.005, "b": 0.005, "c": 0.077, "β": -0.02}, "volume_above_measured_percent": 0.6, "vCPU_hours": 4.4, "longest_run": "Our DFT code, HSE06 relaxation (30 atoms, 10 k-points, 4 steps): 4.6 min on 32 vCPUs (AMD EPYC)"}, {"method": "HSE06+D3", "program": "our DFT code", "values": {"volume": 22.12, "a": 9.968, "b": 3.916, "c": 17.199, "β": 98.75}, "minus_measured": {"volume": -0.83, "a": -0.104, "b": -0.06, "c": -0.19, "β": 0.09}, "volume_above_measured_percent": -3.6, "vCPU_hours": 8.0, "longest_run": "Our DFT code, HSE06+D3 relaxation (30 atoms, 10 k-points, 6 steps): 11 min on 32 vCPUs (Intel Xeon)"}, {"method": "HSEsol", "program": "our DFT code", "values": {"volume": 22.41, "a": 9.996, "b": 3.938, "c": 17.276, "β": 98.7}, "minus_measured": {"volume": -0.54, "a": -0.076, "b": -0.038, "c": -0.113, "β": 0.04}, "volume_above_measured_percent": -2.3, "vCPU_hours": 4.8, "longest_run": "Our DFT code, HSEsol relaxation (30 atoms, 10 k-points, 6 steps): 6.5 min on 32 vCPUs (AMD EPYC)"}, {"method": "PBE0", "program": "our DFT code", "values": {"volume": 23.08, "a": 10.077, "b": 3.98, "c": 17.465, "β": 98.65}, "minus_measured": {"volume": 0.13, "a": 0.005, "b": 0.004, "c": 0.076, "β": -0.01}, "volume_above_measured_percent": 0.6, "vCPU_hours": 3.9, "longest_run": "Our DFT code, PBE0 relaxation (30 atoms, 10 k-points, 4 steps): 4.4 min on 32 vCPUs (AMD EPYC)"}, {"method": "r²SCAN0", "program": "our DFT code", "values": {"volume": 22.98, "a": 10.061, "b": 3.972, "c": 17.45, "β": 98.65}, "minus_measured": {"volume": 0.03, "a": -0.011, "b": -0.004, "c": 0.061, "β": -0.01}, "volume_above_measured_percent": 0.1, "vCPU_hours": 4.1, "longest_run": "Our DFT code, r²SCAN0 relaxation (30 atoms, 10 k-points, 4 steps): 4.7 min on 32 vCPUs (AMD EPYC)"}, {"method": "r²SCANh", "program": "our DFT code", "values": {"volume": 23.03, "a": 10.068, "b": 3.973, "c": 17.47, "β": 98.64}, "minus_measured": {"volume": 0.08, "a": -0.004, "b": -0.003, "c": 0.081, "β": -0.02}, "volume_above_measured_percent": 0.4, "vCPU_hours": 3.8, "longest_run": "Our DFT code, r²SCANh relaxation (30 atoms, 10 k-points, 4 steps): 4.6 min on 32 vCPUs (AMD EPYC)"}]}, "without_a_value": [{"methods": ["HSE06 in VASP"], "why": "Our set-up doesn't run it."}, {"methods": ["r²SCAN in ABINIT"], "why": "Our set-up doesn't run it."}, {"methods": ["r²SCAN-L in VASP"], "why": "Our set-up doesn't run it."}]}